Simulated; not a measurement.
{"formula": "Rh2MnSn", "space_group": "Fm-3m", "property": "cell", "units": {"volume": "Å³ per atom", "a": "Å"}, "notes": ["The measured volume is a single paper's, mostly at room temperature, and other papers' can differ from it by 1 or 2%.", "A calculated cell leaves out zero-point and thermal expansion, unless its method names them.", "The starting structure is a measured one from the Crystallography Open Database, with 4 atoms in the primitive cell.", "Each ground state has the lowest of a few collinear magnetic orders, which needn't be the real crystal's.", "A method without structure_from relaxed the crystal itself. Its time sums all of its runs on this crystal, with any search of magnetic orders. A method with structure_from starts from that ground state, whose runs its time leaves out, and so does one with relaxed_again_from, which then relaxes the crystal by its own method. Runs on elements and free atoms, which many crystals share, are mostly left out too. Machines differ, so like runs' times can differ severalfold. K-points are counted before symmetry."], "measured": [{"quantity": "volume", "value": 15.2, "conditions": "at an unlisted temperature", "source": "Suits, Solid State Communications 18, 423, 1976; COD 1539535"}, {"quantity": "a", "value": 6.242, "conditions": "at an unlisted temperature", "source": "Suits, Solid State Communications 18, 423, 1976; COD 1539535"}], "calculated": {"learned potentials": [{"method": "MACE-MPA-0 (a learned potential that was trained on PBE), at its own relaxed structure and not DFT's", "program": "UPET 0.3.1; MACE 0.3.16; ASE 3.30", "calculation": "a look by learned potentials", "values": {"volume": 15.64}, "minus_measured": {"volume": 0.44}, "vCPU_hours": 0.29, "longest_run": "The learned potentials MACE-MPA-0, PET-MAD, PET-OMat and PET-OMATPES, relaxation in each (8 atoms): 31 s on 4 vCPUs (AMD EPYC)", "time_is_shared_with": ["PET-OMATPES", "PET-OMat"]}, {"method": "PET-OMat (a learned potential that was trained on PBE), at its own relaxed structure and not DFT's", "program": "UPET 0.3.1; MACE 0.3.16; ASE 3.30", "calculation": "a look by learned potentials", "values": {"volume": 15.57}, "minus_measured": {"volume": 0.37}, "vCPU_hours": 0.29, "longest_run": "The learned potentials MACE-MPA-0, PET-MAD, PET-OMat and PET-OMATPES, relaxation in each (8 atoms): 31 s on 4 vCPUs (AMD EPYC)", "time_is_shared_with": ["PET-OMATPES", "MACE-MPA-0"]}, {"method": "PET-OMATPES (a learned potential that was trained on r²SCAN), at its own relaxed structure and not DFT's", "program": "UPET 0.3.1; MACE 0.3.16; ASE 3.30", "calculation": "a look by learned potentials", "values": {"volume": 15.35}, "minus_measured": {"volume": 0.15}, "vCPU_hours": 0.29, "longest_run": "The learned potentials MACE-MPA-0, PET-MAD, PET-OMat and PET-OMATPES, relaxation in each (8 atoms): 31 s on 4 vCPUs (AMD EPYC)", "time_is_shared_with": ["PET-OMat", "MACE-MPA-0"]}], "the local density approximation": [{"method": "LDA", "program": "our DFT code", "values": {"volume": 14.41}, "minus_measured": {"volume": -0.79}, "volume_above_measured_percent": -5.2, "magnetic_order": "antiferromagnetic", "vCPU_hours": 0.3, "longest_run": "Our DFT code, LDA relaxation (8 atoms, 360 k-points, spin-polarised, 8 steps): 31 s on 4 vCPUs (Intel Xeon)"}], "GGAs": [{"method": "AM05", "program": "VASP 6.6.1", "values": {"volume": 14.78}, "minus_measured": {"volume": -0.42}, "volume_above_measured_percent": -2.7, "magnetic_order": "antiferromagnetic"}, {"method": "BLYP", "program": "our DFT code", "values": {"volume": 16.31}, "minus_measured": {"volume": 1.11}, "volume_above_measured_percent": 7.3, "magnetic_order": "antiferromagnetic", "vCPU_hours": 0.3, "longest_run": "Our DFT code, BLYP relaxation (8 atoms, 256 k-points, spin-polarised, 8 steps): 31 s on 4 vCPUs (Intel Xeon)"}, {"method": "PBE", "program": "VASP 6.6.1", "values": {"volume": 15.5}, "minus_measured": {"volume": 0.3}, "volume_above_measured_percent": 2.0, "magnetic_order": "antiferromagnetic"}, {"method": "PBE", "program": "our DFT code", "values": {"volume": 15.49}, "minus_measured": {"volume": 0.29}, "volume_above_measured_percent": 1.9, "magnetic_order": "antiferromagnetic", "vCPU_hours": 0.54, "longest_run": "Our DFT code, PBE relaxation (8 atoms, 720 k-points, spin-polarised, 4 steps): 41 s on 16 vCPUs (Intel Xeon)"}, {"method": "PBEsol", "program": "our DFT code", "values": {"volume": 14.84}, "minus_measured": {"volume": -0.36}, "volume_above_measured_percent": -2.4, "magnetic_order": "antiferromagnetic", "vCPU_hours": 0.36, "longest_run": "Our DFT code, PBEsol relaxation (8 atoms, 288 k-points, spin-polarised, 8 steps): 34 s on 4 vCPUs (Intel Xeon)"}, {"method": "PBEsol", "program": "VASP 6.6.1", "values": {"volume": 14.84}, "minus_measured": {"volume": -0.36}, "volume_above_measured_percent": -2.3, "magnetic_order": "antiferromagnetic"}, {"method": "revPBE", "program": "our DFT code", "values": {"volume": 15.77}, "minus_measured": {"volume": 0.57}, "volume_above_measured_percent": 3.8, "magnetic_order": "antiferromagnetic", "vCPU_hours": 0.26, "longest_run": "Our DFT code, revPBE relaxation (8 atoms, 294 k-points, spin-polarised, 7 steps): 29 s on 4 vCPUs (Intel Xeon)"}, {"method": "RPBE", "program": "our DFT code", "values": {"volume": 15.88}, "minus_measured": {"volume": 0.68}, "volume_above_measured_percent": 4.5, "magnetic_order": "antiferromagnetic", "vCPU_hours": 0.26, "longest_run": "Our DFT code, RPBE relaxation (8 atoms, 294 k-points, spin-polarised, 7 steps): 37 s on 4 vCPUs (Intel Xeon)"}], "GGAs with dispersion forces": [{"method": "BEEF-vdW", "program": "VASP 6.6.1", "values": {"volume": 15.82}, "minus_measured": {"volume": 0.62}, "volume_above_measured_percent": 4.1, "magnetic_order": "antiferromagnetic"}, {"method": "optB86b-vdW", "program": "VASP 6.6.1", "values": {"volume": 15.15}, "minus_measured": {"volume": -0.05}, "volume_above_measured_percent": -0.3, "magnetic_order": "antiferromagnetic"}, {"method": "optB88-vdW", "program": "VASP 6.6.1", "values": {"volume": 15.46}, "minus_measured": {"volume": 0.26}, "volume_above_measured_percent": 1.7, "magnetic_order": "antiferromagnetic"}, {"method": "PBE+D3", "program": "our DFT code", "values": {"volume": 15.01}, "minus_measured": {"volume": -0.19}, "volume_above_measured_percent": -1.3, "magnetic_order": "antiferromagnetic", "vCPU_hours": 0.33, "longest_run": "Our DFT code, PBE+D3 relaxation (8 atoms, 294 k-points, spin-polarised, 8 steps): 38 s on 4 vCPUs (Intel Xeon)"}, {"method": "rev-vdW-DF2", "program": "VASP 6.6.1", "values": {"volume": 15.2}, "minus_measured": {"volume": 0.0}, "volume_above_measured_percent": 0.0, "magnetic_order": "antiferromagnetic"}, {"method": "revPBE+D3", "program": "our DFT code", "values": {"volume": 14.83}, "minus_measured": {"volume": -0.37}, "volume_above_measured_percent": -2.4, "magnetic_order": "antiferromagnetic", "vCPU_hours": 0.44, "longest_run": "Our DFT code, revPBE+D3 relaxation (8 atoms, 288 k-points, spin-polarised, 8 steps): 36 s on 4 vCPUs (Intel Xeon)"}, {"method": "rVV10", "program": "VASP 6.6.1", "values": {"volume": 15.8}, "minus_measured": {"volume": 0.6}, "volume_above_measured_percent": 4.0, "magnetic_order": "antiferromagnetic"}, {"method": "vdW-DF-cx", "program": "VASP 6.6.1", "values": {"volume": 14.95}, "minus_measured": {"volume": -0.25}, "volume_above_measured_percent": -1.7, "magnetic_order": "antiferromagnetic"}, {"method": "vdW-DF2", "program": "VASP 6.6.1", "values": {"volume": 16.83}, "minus_measured": {"volume": 1.63}, "volume_above_measured_percent": 10.7, "magnetic_order": "antiferromagnetic"}, {"method": "vdW-DF3-opt2", "program": "VASP 6.6.1", "values": {"volume": 15.14}, "minus_measured": {"volume": -0.06}, "volume_above_measured_percent": -0.4, "magnetic_order": "antiferromagnetic"}], "meta-GGAs": [{"method": "LAK", "program": "VASP 6.6.1", "values": {"volume": 16.12, "a": 6.365}, "minus_measured": {"volume": 0.92, "a": 0.123}, "volume_above_measured_percent": 6.0, "magnetic_order": "ferromagnetic"}, {"method": "OFR2", "program": "VASP 6.6.1", "values": {"volume": 14.95}, "minus_measured": {"volume": -0.25}, "volume_above_measured_percent": -1.7, "magnetic_order": "antiferromagnetic"}, {"method": "r²SCAN", "program": "our DFT code", "values": {"volume": 15.28, "a": 6.253}, "minus_measured": {"volume": 0.08, "a": 0.011}, "volume_above_measured_percent": 0.5, "magnetic_order": "ferromagnetic", "vCPU_hours": 0.21, "longest_run": "Our DFT code, r²SCAN single point (16 atoms, 128 k-points, spin-polarised, light settings): 28 s on 4 vCPUs (Intel Xeon)"}, {"method": "r²SCAN", "program": "VASP 6.6.1", "values": {"volume": 15.31, "a": 6.257}, "minus_measured": {"volume": 0.11, "a": 0.015}, "volume_above_measured_percent": 0.7, "magnetic_order": "ferromagnetic"}, {"method": "r²SCAN", "program": "ABINIT 10.8.3", "values": {"volume": 15.32, "a": 6.258}, "minus_measured": {"volume": 0.12, "a": 0.016}, "volume_above_measured_percent": 0.8, "magnetic_order": "ferromagnetic"}, {"method": "r²SCAN+D3", "program": "our DFT code", "values": {"volume": 15.07, "a": 6.224}, "minus_measured": {"volume": -0.13, "a": -0.018}, "volume_above_measured_percent": -0.8, "magnetic_order": "ferromagnetic", "vCPU_hours": 0.28, "longest_run": "Our DFT code, r²SCAN+D3 single point with band energies (4 atoms, 15×15×15 k-mesh, bands at 132 k-points, spin-polarised): 32 s on 4 vCPUs (Intel Xeon)"}, {"method": "r²SCAN+D4", "program": "our DFT code", "values": {"volume": 15.13, "a": 6.233}, "minus_measured": {"volume": -0.07, "a": -0.009}, "volume_above_measured_percent": -0.4, "magnetic_order": "ferromagnetic", "vCPU_hours": 0.37, "longest_run": "Our DFT code, r²SCAN+D4 single point with band energies (4 atoms, 15×15×15 k-mesh, bands at 132 k-points, spin-polarised): 30 s on 4 vCPUs (Intel Xeon)"}, {"method": "r²SCAN+rVV10", "program": "our DFT code", "values": {"volume": 15.11, "a": 6.23}, "minus_measured": {"volume": -0.09, "a": -0.012}, "volume_above_measured_percent": -0.6, "magnetic_order": "ferromagnetic", "vCPU_hours": 0.34, "longest_run": "Our DFT code, r²SCAN+rVV10 single point with band energies (4 atoms, 15×15×15 k-mesh, bands at 132 k-points, spin-polarised): 16 s on 4 vCPUs (Intel Xeon)"}, {"method": "SCAN", "program": "VASP 6.6.1", "values": {"volume": 15.15, "a": 6.235}, "minus_measured": {"volume": -0.05, "a": -0.007}, "volume_above_measured_percent": -0.4, "magnetic_order": "ferromagnetic"}], "hybrid functionals": [{"method": "B3LYP", "program": "our DFT code", "values": {"volume": 16.0, "a": 6.349}, "minus_measured": {"volume": 0.8, "a": 0.107}, "volume_above_measured_percent": 5.2, "magnetic_order": "ferromagnetic", "vCPU_hours": 14, "longest_run": "Our DFT code, B3LYP relaxation (8 atoms, 256 k-points, spin-polarised, 5 steps): 29 min on 16 vCPUs (AMD EPYC)"}, {"method": "HSE06", "program": "our DFT code", "values": {"volume": 15.32, "a": 6.258}, "minus_measured": {"volume": 0.12, "a": 0.016}, "volume_above_measured_percent": 0.8, "magnetic_order": "ferromagnetic", "vCPU_hours": 4.3, "longest_run": "Our DFT code, HSE06 relaxation (8 atoms, 256 k-points, spin-polarised, 4 steps): 6.0 min on 16 vCPUs (AMD EPYC)"}, {"method": "HSE06+D3", "program": "our DFT code", "values": {"volume": 14.73, "a": 6.177}, "minus_measured": {"volume": -0.47, "a": -0.065}, "volume_above_measured_percent": -3.1, "magnetic_order": "ferromagnetic", "vCPU_hours": 5.2, "longest_run": "Our DFT code, HSE06+D3 relaxation (8 atoms, 216 k-points, spin-polarised, 5 steps): 9.4 min on 16 vCPUs (Intel Xeon)"}, {"method": "HSEsol", "program": "our DFT code", "values": {"volume": 14.91, "a": 6.202}, "minus_measured": {"volume": -0.29, "a": -0.04}, "volume_above_measured_percent": -1.9, "magnetic_order": "ferromagnetic", "vCPU_hours": 4.6, "longest_run": "Our DFT code, HSEsol relaxation (8 atoms, 256 k-points, spin-polarised, 5 steps): 7.7 min on 16 vCPUs (AMD EPYC)"}, {"method": "PBE0", "program": "our DFT code", "values": {"volume": 15.32, "a": 6.259}, "minus_measured": {"volume": 0.12, "a": 0.017}, "volume_above_measured_percent": 0.8, "magnetic_order": "ferromagnetic", "vCPU_hours": 7.3, "longest_run": "Our DFT code, PBE0 single point (8 atoms, 256 k-points, spin-polarised): 7.5 min on 16 vCPUs (Intel Xeon)"}, {"method": "r²SCAN0", "program": "our DFT code", "values": {"volume": 15.15, "a": 6.235}, "minus_measured": {"volume": -0.05, "a": -0.007}, "volume_above_measured_percent": -0.3, "magnetic_order": "ferromagnetic", "vCPU_hours": 6.6, "longest_run": "Our DFT code, r²SCAN0 relaxation (8 atoms, 256 k-points, spin-polarised, 4 steps): 11 min on 16 vCPUs (Intel Xeon)"}, {"method": "r²SCANh", "program": "our DFT code", "values": {"volume": 15.23, "a": 6.247}, "minus_measured": {"volume": 0.03, "a": 0.005}, "volume_above_measured_percent": 0.2, "magnetic_order": "ferromagnetic", "vCPU_hours": 6.2, "longest_run": "Our DFT code, r²SCANh relaxation (8 atoms, 256 k-points, spin-polarised, 4 steps): 14 min on 16 vCPUs (AMD EPYC)"}]}, "without_a_value": [{"methods": ["PBE+U in our DFT code"], "why": "Our set-up doesn't run it: PBE+U's Hubbard U and elements' energies were fitted to oxides, and don't hold in an alloy."}, {"methods": ["revTPSS in VASP"], "why": "Our set-up doesn't run it."}, {"methods": ["MS2 in VASP"], "why": "It gave no result. The electrons settled in another state when the bands were calculated."}, {"methods": ["r²SCAN-L in VASP"], "why": "Our set-up doesn't run it."}], "notes_on_the_results": {"notes_on_several_methods": [{"methods": ["LDA", "AM05", "BLYP", "PBE", "PBEsol", "revPBE", "RPBE", "BEEF-vdW", "optB86b-vdW", "optB88-vdW", "PBE+D3", "rev-vdW-DF2", "revPBE+D3", "rVV10", "vdW-DF-cx", "vdW-DF2", "vdW-DF3-opt2", "OFR2"], "note": "Its relaxed structure has space group I4/mmm."}]}}